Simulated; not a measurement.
{"formula": "TiS3", "space_group": "P2_1/m", "property": "optical phonons", "units": {"highest phonon at Γ without LO–TO splitting": "cm⁻¹"}, "notes": ["A measured frequency includes anharmonicity, which a harmonic one leaves out, and a mode that the measurement doesn't see can lie higher.", "The starting structure is a measured one from the Crystallography Open Database, with 8 atoms in the primitive cell.", "A method without structure_from relaxed the crystal itself. Its time sums all of its runs on this crystal, with any search of magnetic orders. A method with structure_from starts from that ground state, whose runs its time leaves out, and so does one with relaxed_again_from, which then relaxes the crystal by its own method. Runs on elements and free atoms, which many crystals share, are mostly left out too. Machines differ, so like runs' times can differ severalfold. K-points are counted before symmetry."], "notes_on_several_methods": [{"methods": ["B3LYP", "HSE06", "HSE06+D3", "HSEsol", "PBE0", "r²SCAN0", "r²SCANh"], "note": "The force constants come from a coarser k-mesh than usual, and are corrected by the change that r²SCAN shows between the two."}], "caution": "Some of these results are doubtful; see the notes after them.", "measured": [{"quantity": "highest zone-centre phonon that isn't an LO mode", "value": 556, "conditions": "at room temperature, by Raman spectroscopy, on whiskers", "source": "Wu et al., Nature Communications, 2016"}], "calculated": {"learned potentials": [{"method": "PET-MAD, harmonic, on a structure that the potential relaxed and DFT didn't", "program": "the learned potential PET-MAD", "relaxed_again_from": "r²SCAN+rVV10", "calculation": "harmonic phonons in a learned potential", "notes": ["PET-MAD learned no dispersion forces, so the low modes that move whole layers, chains or molecules are unsure."], "values": {"highest phonon at Γ without LO–TO splitting": 578}, "minus_measured": {"highest phonon at Γ without LO–TO splitting": 22}, "vCPU_hours": 0.061, "longest_run": "phonopy, phonon dispersion from given force constants (8 atoms): 2 s on 4 vCPUs (Intel Xeon)"}, {"method": "PET-OMAD, harmonic, on a structure that the potential relaxed and DFT didn't", "program": "the learned potential PET-OMAD", "relaxed_again_from": "r²SCAN+rVV10", "calculation": "harmonic phonons in a learned potential", "notes": ["PET-OMAD learned no dispersion forces, so the low modes that move whole layers, chains or molecules are unsure."], "values": {"highest phonon at Γ without LO–TO splitting": 531}, "minus_measured": {"highest phonon at Γ without LO–TO splitting": -25}, "vCPU_hours": 0.038, "longest_run": "phonopy, phonon spectrum and thermal properties from given force constants (8 atoms): 2 s on 4 vCPUs (Intel Xeon)"}, {"method": "PET-OMat, harmonic, on a structure that the potential relaxed and DFT didn't", "program": "the learned potential PET-OMat", "relaxed_again_from": "r²SCAN+rVV10", "calculation": "harmonic phonons in a learned potential", "notes": ["PET-OMat learned no dispersion forces, so the low modes that move whole layers, chains or molecules are unsure."], "values": {"highest phonon at Γ without LO–TO splitting": 545}, "minus_measured": {"highest phonon at Γ without LO–TO splitting": -11}, "vCPU_hours": 0.052, "longest_run": "phonopy, phonon spectrum and thermal properties from given force constants (8 atoms): 2 s on 4 vCPUs (Intel Xeon)"}], "the local density approximation": [{"method": "LDA", "program": "our DFT code", "structure_from": "LDA", "calculation": "lattice dynamics at Γ", "values": {"highest phonon at Γ without LO–TO splitting": 532}, "minus_measured": {"highest phonon at Γ without LO–TO splitting": -24}, "vCPU_hours": 0.52, "longest_run": "Our DFT code, LDA DFPT Γ-point phonons with their ground state (8 atoms, 640 k-points): 1.9 min on 16 vCPUs (AMD EPYC)"}], "GGAs": [{"method": "AM05", "program": "VASP 6.6.1", "structure_from": "AM05", "calculation": "lattice dynamics at Γ", "caution": "Some of these results are doubtful; see the notes after them.", "values": {"highest phonon at Γ without LO–TO splitting": 551}, "minus_measured": {"highest phonon at Γ without LO–TO splitting": -5}}, {"method": "BLYP", "program": "our DFT code", "structure_from": "BLYP", "calculation": "lattice dynamics at Γ", "caution": "Some of these results are doubtful; see the notes after them.", "values": {"highest phonon at Γ without LO–TO splitting": 530}, "minus_measured": {"highest phonon at Γ without LO–TO splitting": -26}, "vCPU_hours": 0.89, "longest_run": "Our DFT code, BLYP DFPT Γ-point phonons with their ground state (8 atoms, 576 k-points, cell with vacuum): 2.1 min on 16 vCPUs (AMD EPYC)"}, {"method": "PBE", "program": "our DFT code", "structure_from": "PBE", "calculation": "lattice dynamics at Γ", "values": {"highest phonon at Γ without LO–TO splitting": 546}, "minus_measured": {"highest phonon at Γ without LO–TO splitting": -10}, "vCPU_hours": 0.42, "longest_run": "Our DFT code, PBE DFPT Γ-point phonons with their ground state (8 atoms, 240 k-points): 95 s on 16 vCPUs (Intel Xeon)"}, {"method": "PBEsol", "program": "our DFT code", "structure_from": "PBEsol", "calculation": "lattice dynamics at Γ", "values": {"highest phonon at Γ without LO–TO splitting": 537}, "minus_measured": {"highest phonon at Γ without LO–TO splitting": -19}, "vCPU_hours": 0.18, "longest_run": "Our DFT code, PBEsol DFPT Γ-point phonons with their ground state (8 atoms, 288 k-points): 40 s on 16 vCPUs (AMD EPYC)"}, {"method": "PBEsol, harmonic, on the crystal relaxed again in that", "program": "our DFT code", "relaxed_again_from": "r²SCAN+rVV10", "calculation": "harmonic phonons", "caution": "Some of these results are doubtful; see the notes after them.", "values": {"highest phonon at Γ without LO–TO splitting": 537}, "minus_measured": {"highest phonon at Γ without LO–TO splitting": -19}, "vCPU_hours": 6.3, "longest_run": "Our DFT code, PBEsol single point (16 atoms, 768 k-points): 69 s on 16 vCPUs (Intel Xeon)", "notes_on_the_results": {"notes": ["The crystal was first relaxed again in that method, from 18.58 to 18.12 Å³ per atom. That method has no dispersion forces, so the low modes that move whole layers, chains or molecules are unsure.", "The band gap in PBEsol is too small for Born charges, so the LO–TO splitting is left out near Γ, and the top of each band of modes may be too low."]}}, {"method": "revPBE", "program": "our DFT code", "structure_from": "revPBE", "calculation": "lattice dynamics at Γ", "caution": "Some of these results are doubtful; see the notes after them.", "values": {"highest phonon at Γ without LO–TO splitting": 550}, "minus_measured": {"highest phonon at Γ without LO–TO splitting": -6}, "vCPU_hours": 0.18, "longest_run": "Our DFT code, revPBE DFPT Γ-point phonons with their ground state (8 atoms, 192 k-points): 40 s on 16 vCPUs (AMD EPYC)"}, {"method": "RPBE", "program": "our DFT code", "structure_from": "RPBE", "calculation": "lattice dynamics at Γ", "caution": "Some of these results are doubtful; see the notes after them.", "values": {"highest phonon at Γ without LO–TO splitting": 552}, "minus_measured": {"highest phonon at Γ without LO–TO splitting": -4}, "vCPU_hours": 0.24, "longest_run": "Our DFT code, RPBE DFPT Γ-point phonons with their ground state (8 atoms, 216 k-points): 53 s on 16 vCPUs (Intel Xeon)"}], "GGAs with dispersion forces": [{"method": "BEEF-vdW", "program": "VASP 6.6.1", "structure_from": "BEEF-vdW", "calculation": "lattice dynamics at Γ", "values": {"highest phonon at Γ without LO–TO splitting": 558}, "minus_measured": {"highest phonon at Γ without LO–TO splitting": 2}}, {"method": "optB86b-vdW", "program": "VASP 6.6.1", "structure_from": "optB86b-vdW", "calculation": "lattice dynamics at Γ", "values": {"highest phonon at Γ without LO–TO splitting": 533}, "minus_measured": {"highest phonon at Γ without LO–TO splitting": -23}}, {"method": "optB88-vdW", "program": "VASP 6.6.1", "structure_from": "optB88-vdW", "calculation": "lattice dynamics at Γ", "values": {"highest phonon at Γ without LO–TO splitting": 529}, "minus_measured": {"highest phonon at Γ without LO–TO splitting": -27}}, {"method": "PBE+D3", "program": "our DFT code", "structure_from": "PBE+D3", "calculation": "lattice dynamics at Γ", "values": {"highest phonon at Γ without LO–TO splitting": 538}, "minus_measured": {"highest phonon at Γ without LO–TO splitting": -18}, "vCPU_hours": 0.14, "longest_run": "Our DFT code, PBE+D3 DFPT Γ-point phonons with their ground state (8 atoms, 288 k-points): 31 s on 16 vCPUs (AMD EPYC)"}, {"method": "rev-vdW-DF2", "program": "VASP 6.6.1", "structure_from": "rev-vdW-DF2", "calculation": "lattice dynamics at Γ", "values": {"highest phonon at Γ without LO–TO splitting": 532}, "minus_measured": {"highest phonon at Γ without LO–TO splitting": -24}}, {"method": "revPBE+D3", "program": "our DFT code", "structure_from": "revPBE+D3", "calculation": "lattice dynamics at Γ", "values": {"highest phonon at Γ without LO–TO splitting": 533}, "minus_measured": {"highest phonon at Γ without LO–TO splitting": -23}, "vCPU_hours": 0.31, "longest_run": "Our DFT code, revPBE+D3 DFPT Γ-point phonons with their ground state (8 atoms, 288 k-points): 70 s on 16 vCPUs (Intel Xeon)"}, {"method": "rVV10", "program": "VASP 6.6.1", "structure_from": "rVV10", "calculation": "lattice dynamics at Γ", "values": {"highest phonon at Γ without LO–TO splitting": 530}, "minus_measured": {"highest phonon at Γ without LO–TO splitting": -26}}, {"method": "vdW-DF-cx", "program": "VASP 6.6.1", "structure_from": "vdW-DF-cx", "calculation": "lattice dynamics at Γ", "values": {"highest phonon at Γ without LO–TO splitting": 533}, "minus_measured": {"highest phonon at Γ without LO–TO splitting": -23}}, {"method": "vdW-DF2", "program": "VASP 6.6.1", "structure_from": "vdW-DF2", "calculation": "lattice dynamics at Γ", "values": {"highest phonon at Γ without LO–TO splitting": 513}, "minus_measured": {"highest phonon at Γ without LO–TO splitting": -43}}, {"method": "vdW-DF3-opt2", "program": "VASP 6.6.1", "structure_from": "vdW-DF3-opt2", "calculation": "lattice dynamics at Γ", "values": {"highest phonon at Γ without LO–TO splitting": 531}, "minus_measured": {"highest phonon at Γ without LO–TO splitting": -25}}], "meta-GGAs": [{"method": "LAK", "program": "VASP 6.6.1", "structure_from": "LAK", "calculation": "lattice dynamics at Γ", "values": {"highest phonon at Γ without LO–TO splitting": 592}, "minus_measured": {"highest phonon at Γ without LO–TO splitting": 36}}, {"method": "MS2", "program": "VASP 6.6.1", "structure_from": "MS2", "calculation": "lattice dynamics at Γ", "values": {"highest phonon at Γ without LO–TO splitting": 559}, "minus_measured": {"highest phonon at Γ without LO–TO splitting": 3}}, {"method": "OFR2", "program": "VASP 6.6.1", "structure_from": "OFR2", "calculation": "lattice dynamics at Γ", "values": {"highest phonon at Γ without LO–TO splitting": 547}, "minus_measured": {"highest phonon at Γ without LO–TO splitting": -9}}, {"method": "revTPSS", "program": "VASP 6.6.1", "structure_from": "revTPSS", "calculation": "lattice dynamics at Γ", "caution": "Some of these results are doubtful; see the notes after them.", "values": {"highest phonon at Γ without LO–TO splitting": 552}, "minus_measured": {"highest phonon at Γ without LO–TO splitting": -4}}, {"method": "r²SCAN", "program": "our DFT code", "structure_from": "r²SCAN", "calculation": "lattice dynamics at Γ", "values": {"highest phonon at Γ without LO–TO splitting": 573}, "minus_measured": {"highest phonon at Γ without LO–TO splitting": 17}, "vCPU_hours": 1.0, "longest_run": "Our DFT code, r²SCAN DFPT Γ-point phonons with their ground state (8 atoms, 252 k-points): 3.9 min on 16 vCPUs (Intel Xeon)"}, {"method": "r²SCAN+D3", "program": "our DFT code", "structure_from": "r²SCAN+D3", "calculation": "lattice dynamics at Γ", "values": {"highest phonon at Γ without LO–TO splitting": 573}, "minus_measured": {"highest phonon at Γ without LO–TO splitting": 17}, "vCPU_hours": 2.1, "longest_run": "Our DFT code, r²SCAN+D3 DFPT Γ-point phonons with their ground state (8 atoms, 288 k-points): 7.7 min on 16 vCPUs (Intel Xeon)"}, {"method": "r²SCAN+D4", "program": "our DFT code", "structure_from": "r²SCAN+D4", "calculation": "lattice dynamics at Γ", "values": {"highest phonon at Γ without LO–TO splitting": 573}, "minus_measured": {"highest phonon at Γ without LO–TO splitting": 17}, "vCPU_hours": 0.47, "longest_run": "Our DFT code, r²SCAN+D4 finite-difference Γ-point phonons with their ground state (8 atoms, 288 k-points): 1.8 min on 16 vCPUs (Intel Xeon)"}, {"method": "r²SCAN+rVV10", "program": "our DFT code", "structure_from": "r²SCAN+rVV10", "calculation": "lattice dynamics at Γ", "values": {"highest phonon at Γ without LO–TO splitting": 569}, "minus_measured": {"highest phonon at Γ without LO–TO splitting": 13}, "vCPU_hours": 0.92, "longest_run": "Our DFT code, r²SCAN+rVV10 finite-difference Γ-point phonons with their ground state (8 atoms, 288 k-points): 3.4 min on 16 vCPUs (AMD EPYC)"}, {"method": "r²SCAN+rVV10, harmonic", "program": "our DFT code", "structure_from": "r²SCAN+rVV10", "calculation": "harmonic phonons", "values": {"highest phonon at Γ without LO–TO splitting": 569}, "minus_measured": {"highest phonon at Γ without LO–TO splitting": 13}, "vCPU_hours": 18, "longest_run": "Our DFT code, r²SCAN DFPT permittivity and Born charges with their ground state (8 atoms, 288 k-points, 1,152-point k-mesh for the field's response in a reduced basis): 3.0 min on 16 vCPUs (Intel Xeon)"}, {"method": "r²SCAN-L", "program": "VASP 6.6.1", "structure_from": "r²SCAN-L", "calculation": "lattice dynamics at Γ", "values": {"highest phonon at Γ without LO–TO splitting": 556}, "minus_measured": {"highest phonon at Γ without LO–TO splitting": 0}}, {"method": "SCAN", "program": "VASP 6.6.1", "structure_from": "SCAN", "calculation": "lattice dynamics at Γ", "values": {"highest phonon at Γ without LO–TO splitting": 563}, "minus_measured": {"highest phonon at Γ without LO–TO splitting": 7}}], "hybrid functionals": [{"method": "B3LYP", "program": "our DFT code", "structure_from": "B3LYP", "calculation": "lattice dynamics at Γ", "caution": "Some of these results are doubtful; see the notes after them.", "values": {"highest phonon at Γ without LO–TO splitting": 572}, "minus_measured": {"highest phonon at Γ without LO–TO splitting": 16}, "vCPU_hours": 4.1, "longest_run": "Our DFT code, B3LYP DFPT Γ-point phonons with their ground state (8 atoms, 30 k-points): 12 min on 16 vCPUs (AMD EPYC)"}, {"method": "HSE06", "program": "our DFT code", "structure_from": "HSE06", "calculation": "lattice dynamics at Γ", "values": {"highest phonon at Γ without LO–TO splitting": 591}, "minus_measured": {"highest phonon at Γ without LO–TO splitting": 35}, "vCPU_hours": 3.6, "longest_run": "Our DFT code, HSE06 DFPT Γ-point phonons with their ground state (8 atoms, 40 k-points): 11 min on 16 vCPUs (AMD EPYC)"}, {"method": "HSE06+D3", "program": "our DFT code", "structure_from": "HSE06+D3", "calculation": "lattice dynamics at Γ", "values": {"highest phonon at Γ without LO–TO splitting": 589}, "minus_measured": {"highest phonon at Γ without LO–TO splitting": 33}, "vCPU_hours": 3.8, "longest_run": "Our DFT code, HSE06+D3 DFPT Γ-point phonons with their ground state (8 atoms, 72 k-points): 9.5 min on 16 vCPUs (AMD EPYC)"}, {"method": "HSEsol", "program": "our DFT code", "structure_from": "HSEsol", "calculation": "lattice dynamics at Γ", "values": {"highest phonon at Γ without LO–TO splitting": 589}, "minus_measured": {"highest phonon at Γ without LO–TO splitting": 33}, "vCPU_hours": 4.7, "longest_run": "Our DFT code, HSEsol DFPT Γ-point phonons with their ground state (8 atoms, 70 k-points): 12 min on 16 vCPUs (Intel Xeon)"}, {"method": "PBE0", "program": "our DFT code", "structure_from": "PBE0", "calculation": "lattice dynamics at Γ", "values": {"highest phonon at Γ without LO–TO splitting": 595}, "minus_measured": {"highest phonon at Γ without LO–TO splitting": 39}, "vCPU_hours": 3.5, "longest_run": "Our DFT code, PBE0 DFPT Γ-point phonons with their ground state (8 atoms, 40 k-points): 8.0 min on 16 vCPUs (AMD EPYC)"}, {"method": "r²SCAN0", "program": "our DFT code", "structure_from": "r²SCAN0", "calculation": "lattice dynamics at Γ", "values": {"highest phonon at Γ without LO–TO splitting": 608}, "minus_measured": {"highest phonon at Γ without LO–TO splitting": 52}, "vCPU_hours": 3.1, "longest_run": "Our DFT code, r²SCAN0 DFPT Γ-point phonons with their ground state (8 atoms, 40 k-points): 7.5 min on 16 vCPUs (AMD EPYC)"}, {"method": "r²SCANh", "program": "our DFT code", "structure_from": "r²SCANh", "calculation": "lattice dynamics at Γ", "values": {"highest phonon at Γ without LO–TO splitting": 588}, "minus_measured": {"highest phonon at Γ without LO–TO splitting": 32}, "vCPU_hours": 2.6, "longest_run": "Our DFT code, r²SCANh DFPT Γ-point phonons with their ground state (8 atoms, 40 k-points): 7.2 min on 16 vCPUs (AMD EPYC)"}]}, "notes_on_the_results": {"notes_on_several_methods": [{"methods": ["AM05", "BLYP", "revPBE", "RPBE", "revTPSS", "B3LYP"], "note": "Its relaxation moved far from the starting structure, so its bonding may differ from the real crystal's."}, {"methods": ["AM05", "BLYP", "revPBE", "RPBE", "revTPSS", "B3LYP"], "note": "Its layers, chains or molecules are all but unbound in this functional, so its volume probably depends on where the relaxation stopped."}]}}